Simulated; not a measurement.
{"formula": "ThS", "space_group": "Fm-3m", "property": "cell", "units": {"volume": "Å³ per atom", "a": "Å"}, "notes": ["The measured volume is a single paper's, mostly at room temperature, and other papers' can differ from it by 1 or 2%.", "A calculated cell leaves out zero-point and thermal expansion, unless its method names them.", "The starting structure is a measured one from the Crystallography Open Database, with 2 atoms in the primitive cell.", "A method without structure_from relaxed the crystal itself. Its time sums all of its runs on this crystal, with any search of magnetic orders. A method with structure_from starts from that ground state, whose runs its time leaves out, and so does one with relaxed_again_from, which then relaxes the crystal by its own method. Runs on elements and free atoms, which many crystals share, are mostly left out too. Machines differ, so like runs' times can differ severalfold. K-points are counted before symmetry."], "measured": [{"quantity": "volume", "value": 22.8, "conditions": "at an unlisted temperature", "source": "Lovell et al., Journal of Nuclear Materials 39, 303, 1971; COD 1538652"}, {"quantity": "a", "value": 5.671, "conditions": "at an unlisted temperature", "source": "Lovell et al., Journal of Nuclear Materials 39, 303, 1971; COD 1538652"}], "calculated": {"learned potentials": [{"method": "MACE-MPA-0 (a learned potential that was trained on PBE), at its own relaxed structure and not DFT's", "program": "UPET 0.3.1; MACE 0.3.16; ASE 3.30", "calculation": "a look by learned potentials", "values": {"volume": 23.43}, "minus_measured": {"volume": 0.63}, "vCPU_hours": 0.26, "longest_run": "The learned potentials MACE-MPA-0, PET-MAD, PET-OMat and PET-OMATPES, relaxation in each (32 atoms): 1.9 min on 4 vCPUs (AMD EPYC)", "time_is_shared_with": ["PET-MAD", "PET-OMATPES", "PET-OMat"]}, {"method": "PET-MAD (a learned potential that was trained on r²SCAN), at its own relaxed structure and not DFT's", "program": "UPET 0.3.1; MACE 0.3.16; ASE 3.30", "calculation": "a look by learned potentials", "values": {"volume": 23.89}, "minus_measured": {"volume": 1.09}, "vCPU_hours": 0.26, "longest_run": "The learned potentials MACE-MPA-0, PET-MAD, PET-OMat and PET-OMATPES, relaxation in each (32 atoms): 1.9 min on 4 vCPUs (AMD EPYC)", "time_is_shared_with": ["PET-OMATPES", "PET-OMat", "MACE-MPA-0"]}, {"method": "PET-OMat (a learned potential that was trained on PBE), at its own relaxed structure and not DFT's", "program": "UPET 0.3.1; MACE 0.3.16; ASE 3.30", "calculation": "a look by learned potentials", "values": {"volume": 23.37}, "minus_measured": {"volume": 0.57}, "vCPU_hours": 0.26, "longest_run": "The learned potentials MACE-MPA-0, PET-MAD, PET-OMat and PET-OMATPES, relaxation in each (32 atoms): 1.9 min on 4 vCPUs (AMD EPYC)", "time_is_shared_with": ["PET-MAD", "PET-OMATPES", "MACE-MPA-0"]}, {"method": "PET-OMATPES (a learned potential that was trained on r²SCAN), at its own relaxed structure and not DFT's", "program": "UPET 0.3.1; MACE 0.3.16; ASE 3.30", "calculation": "a look by learned potentials", "values": {"volume": 23.4}, "minus_measured": {"volume": 0.6}, "vCPU_hours": 0.26, "longest_run": "The learned potentials MACE-MPA-0, PET-MAD, PET-OMat and PET-OMATPES, relaxation in each (32 atoms): 1.9 min on 4 vCPUs (AMD EPYC)", "time_is_shared_with": ["PET-MAD", "PET-OMat", "MACE-MPA-0"]}], "the local density approximation": [{"method": "LDA", "program": "our DFT code", "values": {"volume": 22.28, "a": 5.627}, "minus_measured": {"volume": -0.52, "a": -0.044}, "volume_above_measured_percent": -2.3, "vCPU_hours": 0.04, "longest_run": "Our DFT code, LDA relaxation (2 atoms, 17×17×17 k-mesh, 3 steps): 8 s on 4 vCPUs (Intel Xeon)"}], "GGAs": [{"method": "AM05", "program": "VASP 6.6.1", "values": {"volume": 22.55, "a": 5.651}, "minus_measured": {"volume": -0.25, "a": -0.02}, "volume_above_measured_percent": -1.1}, {"method": "BLYP", "program": "our DFT code", "values": {"volume": 24.67, "a": 5.823}, "minus_measured": {"volume": 1.87, "a": 0.152}, "volume_above_measured_percent": 8.2, "vCPU_hours": 0.067, "longest_run": "Our DFT code, BLYP relaxation (2 atoms, 12×12×12 k-mesh, spin-polarised, 4 steps): 9 s on 4 vCPUs (Intel Xeon)"}, {"method": "PBE", "program": "VASP 6.6.1", "values": {"volume": 23.37, "a": 5.718}, "minus_measured": {"volume": 0.57, "a": 0.047}, "volume_above_measured_percent": 2.5}, {"method": "PBE", "program": "our DFT code", "values": {"volume": 23.35, "a": 5.716}, "minus_measured": {"volume": 0.55, "a": 0.045}, "volume_above_measured_percent": 2.4, "vCPU_hours": 0.072, "longest_run": "Our DFT code, PBE relaxation (2 atoms, 12×12×12 k-mesh, spin-polarised, 4 steps): 7 s on 4 vCPUs (Intel Xeon)"}, {"method": "PBEsol", "program": "our DFT code", "values": {"volume": 22.59, "a": 5.654}, "minus_measured": {"volume": -0.21, "a": -0.017}, "volume_above_measured_percent": -0.9, "vCPU_hours": 0.083, "longest_run": "Our DFT code, PBEsol single point (4 atoms, 864 k-points, spin-polarised, light settings): 10 s on 4 vCPUs (Intel Xeon)"}, {"method": "PBEsol", "program": "VASP 6.6.1", "values": {"volume": 22.62, "a": 5.656}, "minus_measured": {"volume": -0.18, "a": -0.015}, "volume_above_measured_percent": -0.8}, {"method": "revPBE", "program": "our DFT code", "values": {"volume": 23.62, "a": 5.738}, "minus_measured": {"volume": 0.82, "a": 0.067}, "volume_above_measured_percent": 3.6, "vCPU_hours": 0.074, "longest_run": "Our DFT code, revPBE relaxation (2 atoms, 16×16×16 k-mesh, 4 steps): 9 s on 4 vCPUs (Intel Xeon)"}, {"method": "RPBE", "program": "our DFT code", "values": {"volume": 23.72, "a": 5.747}, "minus_measured": {"volume": 0.92, "a": 0.076}, "volume_above_measured_percent": 4.1, "vCPU_hours": 0.082, "longest_run": "Our DFT code, RPBE relaxation (2 atoms, 12×12×12 k-mesh, spin-polarised, 4 steps): 9 s on 4 vCPUs (Intel Xeon)"}], "GGAs with dispersion forces": [{"method": "BEEF-vdW", "program": "VASP 6.6.1", "values": {"volume": 23.57, "a": 5.734}, "minus_measured": {"volume": 0.77, "a": 0.063}, "volume_above_measured_percent": 3.4}, {"method": "optB86b-vdW", "program": "VASP 6.6.1", "values": {"volume": 23.1, "a": 5.696}, "minus_measured": {"volume": 0.3, "a": 0.025}, "volume_above_measured_percent": 1.3}, {"method": "optB88-vdW", "program": "VASP 6.6.1", "values": {"volume": 23.53, "a": 5.731}, "minus_measured": {"volume": 0.73, "a": 0.06}, "volume_above_measured_percent": 3.2}, {"method": "rev-vdW-DF2", "program": "VASP 6.6.1", "values": {"volume": 23.13, "a": 5.699}, "minus_measured": {"volume": 0.33, "a": 0.028}, "volume_above_measured_percent": 1.5}, {"method": "rVV10", "program": "VASP 6.6.1", "values": {"volume": 24.16, "a": 5.781}, "minus_measured": {"volume": 1.36, "a": 0.11}, "volume_above_measured_percent": 6.0}, {"method": "vdW-DF-cx", "program": "VASP 6.6.1", "values": {"volume": 22.81, "a": 5.672}, "minus_measured": {"volume": 0.01, "a": 0.001}, "volume_above_measured_percent": 0.1}, {"method": "vdW-DF2", "program": "VASP 6.6.1", "values": {"volume": 25.47, "a": 5.885}, "minus_measured": {"volume": 2.67, "a": 0.214}, "volume_above_measured_percent": 11.7}, {"method": "vdW-DF3-opt2", "program": "VASP 6.6.1", "values": {"volume": 23.06, "a": 5.693}, "minus_measured": {"volume": 0.26, "a": 0.022}, "volume_above_measured_percent": 1.1}], "meta-GGAs": [{"method": "LAK", "program": "VASP 6.6.1", "values": {"volume": 24.27, "a": 5.791}, "minus_measured": {"volume": 1.47, "a": 0.12}, "volume_above_measured_percent": 6.5}, {"method": "MS2", "program": "VASP 6.6.1", "values": {"volume": 22.87, "a": 5.677}, "minus_measured": {"volume": 0.07, "a": 0.006}, "volume_above_measured_percent": 0.3}, {"method": "OFR2", "program": "VASP 6.6.1", "values": {"volume": 22.86, "a": 5.676}, "minus_measured": {"volume": 0.06, "a": 0.005}, "volume_above_measured_percent": 0.3}, {"method": "revTPSS", "program": "VASP 6.6.1", "values": {"volume": 23.1, "a": 5.696}, "minus_measured": {"volume": 0.3, "a": 0.025}, "volume_above_measured_percent": 1.3}, {"method": "r²SCAN", "program": "our DFT code", "values": {"volume": 23.43, "a": 5.723}, "minus_measured": {"volume": 0.63, "a": 0.052}, "volume_above_measured_percent": 2.8, "vCPU_hours": 0.091, "longest_run": "Our DFT code, r²SCAN relaxation (2 atoms, 12×12×12 k-mesh, spin-polarised, 4 steps): 10 s on 4 vCPUs (AMD EPYC)"}, {"method": "r²SCAN", "program": "VASP 6.6.1", "values": {"volume": 23.44, "a": 5.724}, "minus_measured": {"volume": 0.64, "a": 0.053}, "volume_above_measured_percent": 2.8}, {"method": "r²SCAN+D4", "program": "our DFT code", "values": {"volume": 23.22, "a": 5.706}, "minus_measured": {"volume": 0.42, "a": 0.035}, "volume_above_measured_percent": 1.9, "vCPU_hours": 0.093, "longest_run": "Our DFT code, r²SCAN+D4 relaxation (2 atoms, 12×12×12 k-mesh, spin-polarised, 4 steps): 10 s on 4 vCPUs (Intel Xeon)"}, {"method": "r²SCAN+rVV10", "program": "our DFT code", "values": {"volume": 23.21, "a": 5.705}, "minus_measured": {"volume": 0.41, "a": 0.034}, "volume_above_measured_percent": 1.8, "vCPU_hours": 0.1, "longest_run": "Our DFT code, r²SCAN+rVV10 relaxation (2 atoms, 12×12×12 k-mesh, spin-polarised, 4 steps): 10 s on 4 vCPUs (Intel Xeon)"}, {"method": "r²SCAN-L", "program": "VASP 6.6.1", "values": {"volume": 23.49, "a": 5.728}, "minus_measured": {"volume": 0.69, "a": 0.057}, "volume_above_measured_percent": 3.1}, {"method": "SCAN", "program": "VASP 6.6.1", "values": {"volume": 23.23, "a": 5.707}, "minus_measured": {"volume": 0.43, "a": 0.036}, "volume_above_measured_percent": 1.9}], "hybrid functionals": [{"method": "B3LYP", "program": "our DFT code", "values": {"volume": 24.11, "a": 5.778}, "minus_measured": {"volume": 1.31, "a": 0.107}, "volume_above_measured_percent": 5.8, "vCPU_hours": 0.48, "longest_run": "Our DFT code, B3LYP relaxation (2 atoms, 1,024 k-points, 5 steps): 89 s on 16 vCPUs (AMD EPYC)"}, {"method": "HSE06", "program": "our DFT code", "values": {"volume": 22.99, "a": 5.687}, "minus_measured": {"volume": 0.19, "a": 0.016}, "volume_above_measured_percent": 0.8, "vCPU_hours": 0.55, "longest_run": "Our DFT code, HSE06 relaxation (2 atoms, 1,024 k-points, 5 steps): 1.7 min on 16 vCPUs (AMD EPYC)"}, {"method": "HSE06", "program": "VASP 6.6.1", "values": {"volume": 22.97, "a": 5.686}, "minus_measured": {"volume": 0.17, "a": 0.015}, "volume_above_measured_percent": 0.8}, {"method": "HSE06+D3", "program": "our DFT code", "values": {"volume": 22.15, "a": 5.616}, "minus_measured": {"volume": -0.65, "a": -0.055}, "volume_above_measured_percent": -2.9, "vCPU_hours": 0.53, "longest_run": "Our DFT code, HSE06+D3 relaxation (2 atoms, 1,024 k-points, 5 steps): 97 s on 16 vCPUs (AMD EPYC)"}, {"method": "HSEsol", "program": "our DFT code", "values": {"volume": 22.56, "a": 5.651}, "minus_measured": {"volume": -0.24, "a": -0.02}, "volume_above_measured_percent": -1.0, "vCPU_hours": 0.44, "longest_run": "Our DFT code, HSEsol relaxation (2 atoms, 1,024 k-points, 5 steps): 78 s on 16 vCPUs (AMD EPYC)"}, {"method": "PBE0", "program": "our DFT code", "values": {"volume": 23.01, "a": 5.688}, "minus_measured": {"volume": 0.21, "a": 0.017}, "volume_above_measured_percent": 0.9, "vCPU_hours": 0.73, "longest_run": "Our DFT code, PBE0 relaxation (2 atoms, 1,024 k-points, 5 steps): 2.4 min on 16 vCPUs (AMD EPYC)"}, {"method": "r²SCAN0", "program": "our DFT code", "values": {"volume": 23.18, "a": 5.703}, "minus_measured": {"volume": 0.38, "a": 0.032}, "volume_above_measured_percent": 1.7, "vCPU_hours": 0.68, "longest_run": "Our DFT code, r²SCAN0 relaxation (2 atoms, 1,024 k-points, 4 steps): 2.2 min on 16 vCPUs (Intel Xeon)"}, {"method": "r²SCANh", "program": "our DFT code", "values": {"volume": 23.32, "a": 5.714}, "minus_measured": {"volume": 0.52, "a": 0.043}, "volume_above_measured_percent": 2.3, "vCPU_hours": 1.0, "longest_run": "Our DFT code, r²SCANh relaxation (2 atoms, 1,024 k-points, 4 steps): 3.6 min on 16 vCPUs (AMD EPYC)"}]}, "without_a_value": [{"methods": ["revPBE+D3 in our DFT code"]}, {"methods": ["r²SCAN+D3 in our DFT code"]}, {"methods": ["r²SCAN in ABINIT"], "why": "Our set-up doesn't run it."}, {"methods": ["PBE+D3 in our DFT code"]}]}